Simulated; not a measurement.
{"formula": "KI", "space_group": "Fm-3m", "property": "thermal expansion", "units": {"linear thermal expansion": "10⁻⁶/K"}, "notes": ["The starting structure is a measured one from the Crystallography Open Database, with 2 atoms in the primitive cell.", "A method without structure_from relaxed the crystal itself. Its time sums all of its runs on this crystal, with any search of magnetic orders. A method with structure_from starts from that ground state, whose runs its time leaves out, and so does one with relaxed_again_from, which then relaxes the crystal by its own method. Runs on elements and free atoms, which many crystals share, are mostly left out too. Machines differ, so like runs' times can differ severalfold. K-points are counted before symmetry."], "notes_on_several_methods": [{"methods": "all", "note": "This first-order formula was chosen here over the full quasi-harmonic one because it matched measured expansions better, and this crystal may have been among those compared."}], "measured": [{"quantity": "linear thermal expansion", "value": 40.8, "conditions": "at room temperature", "source": "quoted by Li, Journal of Physical and Chemical Reference Data, 1976"}], "calculated": {"learned potentials": [{"method": "PET-MAD, quasi-harmonic to first order, on a structure that the potential relaxed and DFT didn't, at 300 K", "program": "the learned potential PET-MAD", "relaxed_again_from": "r²SCAN+rVV10", "calculation": "quasi-harmonic phonons in a learned potential", "values": {"linear thermal expansion": 38.2}, "minus_measured": {"linear thermal expansion": -2.6}, "vCPU_hours": 0.047, "longest_run": "The learned potential PET-MAD, relaxation, and quasi-harmonic phonons in supercells (2-atom unit cell): 28 s on 4 vCPUs (AMD EPYC)"}, {"method": "PET-OMAD, quasi-harmonic to first order, on a structure that the potential relaxed and DFT didn't, at 300 K", "program": "the learned potential PET-OMAD", "relaxed_again_from": "r²SCAN+rVV10", "calculation": "quasi-harmonic phonons in a learned potential", "values": {"linear thermal expansion": 54.3}, "minus_measured": {"linear thermal expansion": 13.5}, "vCPU_hours": 0.048, "longest_run": "The learned potential PET-OMAD, relaxation, and quasi-harmonic phonons in supercells (2-atom unit cell): 33 s on 4 vCPUs (AMD EPYC)"}, {"method": "PET-OMat, quasi-harmonic to first order, on a structure that the potential relaxed and DFT didn't, at 300 K", "program": "the learned potential PET-OMat", "relaxed_again_from": "r²SCAN+rVV10", "calculation": "quasi-harmonic phonons in a learned potential", "values": {"linear thermal expansion": 50.9}, "minus_measured": {"linear thermal expansion": 10.1}, "vCPU_hours": 0.04, "longest_run": "The learned potential PET-OMat, relaxation, and quasi-harmonic phonons in supercells (2-atom unit cell): 24 s on 4 vCPUs (AMD EPYC)"}], "GGAs": [{"method": "PBEsol, quasi-harmonic to first order, at 300 K, on the crystal relaxed again in that", "program": "The DFT code; the learned potential PET-OMAD; the learned potential PET-MAD; the learned potential PET-OMat", "relaxed_again_from": "r²SCAN+rVV10", "calculation": "quasi-harmonic phonons", "notes": ["Learned potentials only chose its wavevectors and screened its stability."], "values": {"linear thermal expansion": 42.5}, "minus_measured": {"linear thermal expansion": 1.7}, "vCPU_hours": 1.6, "longest_run": "PBEsol single point (12 atoms, 24 k-points, 530 eV cutoff): 46 s on 4 vCPUs (Intel Xeon)"}], "meta-GGAs": [{"method": "r²SCAN+rVV10, quasi-harmonic to first order, at 300 K", "program": "The DFT code; the learned potential PET-OMAD; the learned potential PET-MAD; the learned potential PET-OMat", "structure_from": "r²SCAN+rVV10", "calculation": "quasi-harmonic phonons", "notes": ["Learned potentials only chose its wavevectors and screened its stability."], "values": {"linear thermal expansion": 35.7}, "minus_measured": {"linear thermal expansion": -5.1}, "vCPU_hours": 9.5, "longest_run": "r²SCAN+rVV10 single point (12 atoms, 24 k-points, 531 eV cutoff): 13 min on 4 vCPUs (Intel Xeon)"}]}}